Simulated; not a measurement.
{"formula": "EuZnGeS4", "space_group": "Fddd", "property": "cell", "units": {"volume": "Å³ per atom", "a": "Å", "b": "Å", "c": "Å"}, "notes": ["The measured volume is a single paper's, mostly at room temperature, and other papers' can differ from it by 1 or 2%.", "A calculated cell leaves out zero-point and thermal expansion, unless its method names them.", "The starting structure is a measured one from the Crystallography Open Database, with 56 atoms in the primitive cell.", "Its measured Zn–S and Ge–S bonds are about equally long, so Zn and Ge are probably mixed in the real crystal. Here they are ordered.", "Each ground state has the lowest of a few collinear magnetic orders, which needn't be the real crystal's.", "A method without structure_from relaxed the crystal itself. Its time sums all of its runs on this crystal, with any search of magnetic orders. A method with structure_from starts from that ground state, whose runs its time leaves out, and so does one with relaxed_again_from, which then relaxes the crystal by its own method. Runs on elements and free atoms, which many crystals share, are mostly left out too. Machines differ, so like runs' times can differ severalfold. K-points are counted before symmetry."], "notes_on_several_methods": [{"methods": ["LDA", "BLYP", "PBE", "PBEsol", "revPBE", "RPBE", "PBE+D3", "revPBE+D3", "vdW-DF-cx", "r²SCAN", "r²SCAN+D3", "r²SCAN+D4", "r²SCAN+rVV10"], "note": "The ground state's runs didn't search the filling of the open d or f shell, so a state of lower energy, perhaps with a gap, may have been missed."}, {"methods": ["r²SCAN", "r²SCAN+D3", "r²SCAN+D4", "r²SCAN+rVV10"], "note": "r²SCAN can make the volume of a compound of divalent Eu 5% too small. It also binds trivalent Eu too weakly, by about 0.6 eV for each Eu atom beyond its usual error, in our test against measurement."}], "measured": [{"quantity": "volume", "value": 23.04, "conditions": "at 296 K", "source": "Chi et al., RSC Advances, 2017; COD 7227463"}, {"quantity": "a", "value": 12.234, "conditions": "at 296 K", "source": "Chi et al., RSC Advances, 2017; COD 7227463"}, {"quantity": "b", "value": 20.398, "conditions": "at 296 K", "source": "Chi et al., RSC Advances, 2017; COD 7227463"}, {"quantity": "c", "value": 20.682, "conditions": "at 296 K", "source": "Chi et al., RSC Advances, 2017; COD 7227463"}], "calculated": {"the local density approximation": [{"method": "LDA", "program": "our DFT code", "values": {"volume": 20.71, "a": 11.899, "b": 19.752, "c": 19.74}, "minus_measured": {"volume": -2.33, "a": -0.335, "b": -0.646, "c": -0.942}, "volume_above_measured_percent": -10.1, "magnetic_order": "antiferromagnetic, undecided", "vCPU_hours": 18, "longest_run": "Our DFT code, LDA single point with band energies (56 atoms, 105 k-points, bands at 46 k-points, spin-polarised): 9.4 min on 16 vCPUs (Intel Xeon)"}], "GGAs": [{"method": "BLYP", "program": "our DFT code", "values": {"volume": 24.97, "a": 12.558, "b": 21.036, "c": 21.177}, "minus_measured": {"volume": 1.93, "a": 0.324, "b": 0.638, "c": 0.495}, "volume_above_measured_percent": 8.4, "magnetic_order": "antiferromagnetic, undecided", "vCPU_hours": 19, "longest_run": "Our DFT code, BLYP single point with band energies (56 atoms, 4×4×4 k-mesh, bands at 50 k-points, spin-polarised): 5.3 min on 16 vCPUs (AMD EPYC)"}, {"method": "PBE", "program": "VASP 6.6.1", "values": {"volume": 23.03, "a": 12.274, "b": 20.475, "c": 20.523}, "minus_measured": {"volume": -0.01, "a": 0.04, "b": 0.077, "c": -0.159}, "volume_above_measured_percent": -0.1, "magnetic_order": "antiferromagnetic, undecided"}, {"method": "PBE", "program": "our DFT code", "values": {"volume": 23.12, "a": 12.28, "b": 20.512, "c": 20.563}, "minus_measured": {"volume": 0.08, "a": 0.046, "b": 0.114, "c": -0.119}, "volume_above_measured_percent": 0.4, "magnetic_order": "antiferromagnetic, undecided", "vCPU_hours": 19, "longest_run": "Our DFT code, PBE single point with band energies (56 atoms, 72 k-points, bands at 50 k-points, spin-polarised): 7.5 min on 16 vCPUs (Intel Xeon)"}, {"method": "PBEsol", "program": "our DFT code", "notes": ["PBEsol puts Eu's filled 4f levels too high, which narrows the gap of a compound of divalent Eu or closes it, and its volume can be 10% too small."], "values": {"volume": 21.55, "a": 12.038, "b": 20.026, "c": 20.021}, "minus_measured": {"volume": -1.49, "a": -0.196, "b": -0.372, "c": -0.661}, "volume_above_measured_percent": -6.5, "magnetic_order": "antiferromagnetic, undecided", "vCPU_hours": 19, "longest_run": "Our DFT code, PBEsol single point with band energies (56 atoms, 72 k-points, bands at 46 k-points, spin-polarised): 6.3 min on 16 vCPUs (Intel Xeon)"}, {"method": "revPBE", "program": "our DFT code", "values": {"volume": 24.19, "a": 12.415, "b": 20.808, "c": 20.972}, "minus_measured": {"volume": 1.15, "a": 0.181, "b": 0.41, "c": 0.29}, "volume_above_measured_percent": 5.0, "magnetic_order": "antiferromagnetic, undecided", "vCPU_hours": 20, "longest_run": "Our DFT code, revPBE single point with band energies (56 atoms, 4×4×4 k-mesh, bands at 50 k-points, spin-polarised): 7.9 min on 16 vCPUs (Intel Xeon)"}, {"method": "RPBE", "program": "our DFT code", "values": {"volume": 24.6, "a": 12.471, "b": 20.919, "c": 21.122}, "minus_measured": {"volume": 1.56, "a": 0.237, "b": 0.521, "c": 0.44}, "volume_above_measured_percent": 6.8, "magnetic_order": "antiferromagnetic, undecided", "vCPU_hours": 21, "longest_run": "Our DFT code, RPBE relaxation (56 atoms, 32 k-points, spin-polarised, 8 steps): 6.0 min on 16 vCPUs (AMD EPYC)"}], "GGAs with dispersion forces": [{"method": "PBE+D3", "program": "our DFT code", "values": {"volume": 21.85, "a": 12.101, "b": 20.121, "c": 20.103}, "minus_measured": {"volume": -1.19, "a": -0.133, "b": -0.277, "c": -0.579}, "volume_above_measured_percent": -5.2, "magnetic_order": "antiferromagnetic, undecided", "vCPU_hours": 19, "longest_run": "Our DFT code, PBE+D3 single point with band energies (56 atoms, 72 k-points, bands at 46 k-points, spin-polarised): 8.2 min on 16 vCPUs (Intel Xeon)"}, {"method": "revPBE+D3", "program": "our DFT code", "values": {"volume": 21.52, "a": 12.046, "b": 20.022, "c": 19.984}, "minus_measured": {"volume": -1.52, "a": -0.188, "b": -0.376, "c": -0.698}, "volume_above_measured_percent": -6.6, "magnetic_order": "antiferromagnetic, undecided", "vCPU_hours": 20, "longest_run": "Our DFT code, revPBE+D3 single point with band energies (56 atoms, 72 k-points, bands at 46 k-points, spin-polarised): 6.0 min on 16 vCPUs (Intel Xeon)"}, {"method": "vdW-DF-cx", "program": "VASP 6.6.1", "values": {"volume": 21.76, "a": 12.097, "b": 20.055, "c": 20.086}, "minus_measured": {"volume": -1.28, "a": -0.137, "b": -0.343, "c": -0.596}, "volume_above_measured_percent": -5.6, "magnetic_order": "antiferromagnetic, undecided"}], "meta-GGAs": [{"method": "r²SCAN", "program": "our DFT code", "values": {"volume": 22.83, "a": 12.191, "b": 20.428, "c": 20.531}, "minus_measured": {"volume": -0.21, "a": -0.043, "b": 0.03, "c": -0.151}, "volume_above_measured_percent": -0.9, "magnetic_order": "ferrimagnetic, undecided", "vCPU_hours": 179, "longest_run": "Our DFT code, r²SCAN single point (56 atoms, 3×3×3 k-mesh, spin-polarised, light settings): 2.3 h on 32 vCPUs (AMD EPYC)"}, {"method": "r²SCAN+D3", "program": "our DFT code", "values": {"volume": 22.27, "a": 12.118, "b": 20.27, "c": 20.307}, "minus_measured": {"volume": -0.77, "a": -0.116, "b": -0.128, "c": -0.375}, "volume_above_measured_percent": -3.3, "magnetic_order": "ferrimagnetic, undecided", "vCPU_hours": 162, "longest_run": "Our DFT code, r²SCAN+D3 single point (56 atoms, 3×3×3 k-mesh, spin-polarised, light settings): 2.9 h on 16 vCPUs (Intel Xeon)"}, {"method": "r²SCAN+D4", "program": "our DFT code", "values": {"volume": 22.43, "a": 12.144, "b": 20.317, "c": 20.364}, "minus_measured": {"volume": -0.61, "a": -0.09, "b": -0.081, "c": -0.318}, "volume_above_measured_percent": -2.7, "magnetic_order": "ferrimagnetic, undecided", "vCPU_hours": 247, "longest_run": "Our DFT code, r²SCAN+D4 single point (56 atoms, 3×3×3 k-mesh, spin-polarised, light settings): 3.4 h on 32 vCPUs (Intel Xeon)"}, {"method": "r²SCAN+rVV10", "program": "our DFT code", "values": {"volume": 22.3, "a": 12.128, "b": 20.267, "c": 20.318}, "minus_measured": {"volume": -0.74, "a": -0.106, "b": -0.131, "c": -0.364}, "volume_above_measured_percent": -3.2, "magnetic_order": "ferrimagnetic, undecided", "vCPU_hours": 113, "longest_run": "Our DFT code, r²SCAN+rVV10 single point (56 atoms, 3×3×3 k-mesh, spin-polarised, light settings): 99 min on 32 vCPUs (AMD EPYC)"}], "hybrid functionals": [{"method": "B3LYP", "program": "our DFT code", "values": {"volume": 24.97, "a": 12.463, "b": 21.095, "c": 21.273}, "minus_measured": {"volume": 1.93, "a": 0.229, "b": 0.697, "c": 0.591}, "volume_above_measured_percent": 8.4, "magnetic_order": "ferrimagnetic, undecided", "vCPU_hours": 371, "longest_run": "Our DFT code, r²SCAN single point (56 atoms, 3×3×3 k-mesh, spin-polarised, light settings): 2.3 h on 32 vCPUs (AMD EPYC)"}, {"method": "HSE06", "program": "our DFT code", "values": {"volume": 23.56, "a": 12.252, "b": 20.728, "c": 20.782}, "minus_measured": {"volume": 0.52, "a": 0.018, "b": 0.33, "c": 0.1}, "volume_above_measured_percent": 2.3, "magnetic_order": "ferrimagnetic, undecided", "vCPU_hours": 288, "longest_run": "Our DFT code, r²SCAN single point (56 atoms, 3×3×3 k-mesh, spin-polarised, light settings): 2.3 h on 32 vCPUs (AMD EPYC)"}, {"method": "HSE06+D3", "program": "our DFT code", "values": {"volume": 22.06, "a": 12.04, "b": 20.349, "c": 20.165}, "minus_measured": {"volume": -0.98, "a": -0.194, "b": -0.049, "c": -0.517}, "volume_above_measured_percent": -4.3, "magnetic_order": "ferrimagnetic, undecided", "vCPU_hours": 217, "longest_run": "Our DFT code, r²SCAN+rVV10 single point (56 atoms, 3×3×3 k-mesh, spin-polarised, light settings): 99 min on 32 vCPUs (AMD EPYC)"}, {"method": "HSEsol", "program": "our DFT code", "values": {"volume": 22.46, "a": 12.086, "b": 20.43, "c": 20.372}, "minus_measured": {"volume": -0.58, "a": -0.148, "b": 0.032, "c": -0.31}, "volume_above_measured_percent": -2.5, "magnetic_order": "ferrimagnetic, undecided", "vCPU_hours": 560, "longest_run": "Our DFT code, HSEsol relaxation (56 atoms, 4 k-points, spin-polarised, 9 steps): 2.8 h on 32 vCPUs (Intel Xeon)"}, {"method": "PBE0", "program": "our DFT code", "values": {"volume": 23.51, "a": 12.242, "b": 20.715, "c": 20.77}, "minus_measured": {"volume": 0.47, "a": 0.008, "b": 0.317, "c": 0.088}, "volume_above_measured_percent": 2.1, "magnetic_order": "ferrimagnetic, undecided", "vCPU_hours": 267, "longest_run": "Our DFT code, r²SCAN single point (56 atoms, 3×3×3 k-mesh, spin-polarised, light settings): 2.3 h on 32 vCPUs (AMD EPYC)"}, {"method": "r²SCAN0", "program": "our DFT code", "values": {"volume": 23.28, "a": 12.193, "b": 20.646, "c": 20.718}, "minus_measured": {"volume": 0.24, "a": -0.041, "b": 0.248, "c": 0.036}, "volume_above_measured_percent": 1.1, "magnetic_order": "ferrimagnetic, undecided", "vCPU_hours": 274, "longest_run": "Our DFT code, r²SCAN single point (56 atoms, 3×3×3 k-mesh, spin-polarised, light settings): 2.3 h on 32 vCPUs (AMD EPYC)"}, {"method": "r²SCANh", "program": "our DFT code", "values": {"volume": 23.11, "a": 12.181, "b": 20.591, "c": 20.642}, "minus_measured": {"volume": 0.07, "a": -0.053, "b": 0.193, "c": -0.04}, "volume_above_measured_percent": 0.3, "magnetic_order": "ferrimagnetic, undecided", "vCPU_hours": 310, "longest_run": "Our DFT code, r²SCAN single point (56 atoms, 3×3×3 k-mesh, spin-polarised, light settings): 2.3 h on 32 vCPUs (AMD EPYC)"}]}, "without_a_value": [{"methods": ["SCAN in VASP"], "why": "Our set-up doesn't run it."}, {"methods": ["AM05 in VASP", "BEEF-vdW in VASP", "vdW-DF2 in VASP", "rev-vdW-DF2 in VASP", "optB86b-vdW in VASP", "optB88-vdW in VASP", "vdW-DF3-opt2 in VASP", "rVV10 in VASP", "LAK in VASP", "PBEsol in VASP", "r²SCAN in VASP", "r²SCAN in ABINIT"], "why": "It gave no result. It was stopped before it finished."}, {"methods": ["revTPSS in VASP"], "why": "Our set-up doesn't run it."}, {"methods": ["MS2 in VASP"], "why": "Our set-up doesn't run it."}, {"methods": ["r²SCAN-L in VASP"], "why": "Our set-up doesn't run it."}, {"methods": ["OFR2 in VASP"], "why": "Our set-up doesn't run it."}]}